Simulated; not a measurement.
{"formula": "ThO2", "space_group": "Fm-3m", "property": "cell", "units": {"volume": "Å³ per atom", "a": "Å"}, "notes": ["The measured volume is a single paper's, mostly at room temperature, and other papers' can differ from it by 1 or 2%.", "A calculated cell leaves out zero-point and thermal expansion, unless its method names them.", "The starting structure is a measured one from the Crystallography Open Database, with 3 atoms in the primitive cell.", "A method without structure_from relaxed the crystal itself. Its time sums all of its runs on this crystal, with any search of magnetic orders. A method with structure_from starts from that ground state, whose runs its time leaves out, and so does one with relaxed_again_from, which then relaxes the crystal by its own method. Runs on elements and free atoms, which many crystals share, are mostly left out too. Machines differ, so like runs' times can differ severalfold. K-points are counted before symmetry."], "measured": [{"quantity": "volume", "value": 14.57, "conditions": "at an unlisted temperature", "source": "Hund and Dürrwächter, Zeitschrift für anorganische und allgemeine Chemie 265, 67, 1951; COD 1541590"}, {"quantity": "a", "value": 5.592, "conditions": "at an unlisted temperature", "source": "Hund and Dürrwächter, Zeitschrift für anorganische und allgemeine Chemie 265, 67, 1951; COD 1541590"}], "calculated": {"learned potentials": [{"method": "MACE-MPA-0 (a learned potential that was trained on PBE), at its own relaxed structure and not DFT's", "program": "UPET 0.3.1; MACE 0.3.16; ASE 3.30", "calculation": "a look by learned potentials", "values": {"volume": 14.74}, "minus_measured": {"volume": 0.17}, "vCPU_hours": 0.23, "longest_run": "The learned potentials MACE-MPA-0, PET-MAD, PET-OMat and PET-OMATPES, relaxation in each (8 atoms): 48 s on 4 vCPUs (AMD EPYC)", "time_is_shared_with": ["PET-MAD", "PET-OMATPES", "PET-OMat"]}, {"method": "PET-MAD (a learned potential that was trained on r²SCAN), at its own relaxed structure and not DFT's", "program": "UPET 0.3.1; MACE 0.3.16; ASE 3.30", "calculation": "a look by learned potentials", "values": {"volume": 14.66}, "minus_measured": {"volume": 0.09}, "vCPU_hours": 0.23, "longest_run": "The learned potentials MACE-MPA-0, PET-MAD, PET-OMat and PET-OMATPES, relaxation in each (8 atoms): 48 s on 4 vCPUs (AMD EPYC)", "time_is_shared_with": ["PET-OMATPES", "PET-OMat", "MACE-MPA-0"]}, {"method": "PET-OMat (a learned potential that was trained on PBE), at its own relaxed structure and not DFT's", "program": "UPET 0.3.1; MACE 0.3.16; ASE 3.30", "calculation": "a look by learned potentials", "values": {"volume": 14.78}, "minus_measured": {"volume": 0.21}, "vCPU_hours": 0.23, "longest_run": "The learned potentials MACE-MPA-0, PET-MAD, PET-OMat and PET-OMATPES, relaxation in each (8 atoms): 48 s on 4 vCPUs (AMD EPYC)", "time_is_shared_with": ["PET-MAD", "PET-OMATPES", "MACE-MPA-0"]}, {"method": "PET-OMATPES (a learned potential that was trained on r²SCAN), at its own relaxed structure and not DFT's", "program": "UPET 0.3.1; MACE 0.3.16; ASE 3.30", "calculation": "a look by learned potentials", "values": {"volume": 14.64}, "minus_measured": {"volume": 0.07}, "vCPU_hours": 0.23, "longest_run": "The learned potentials MACE-MPA-0, PET-MAD, PET-OMat and PET-OMATPES, relaxation in each (8 atoms): 48 s on 4 vCPUs (AMD EPYC)", "time_is_shared_with": ["PET-MAD", "PET-OMat", "MACE-MPA-0"]}], "the local density approximation": [{"method": "LDA", "program": "our DFT code", "values": {"volume": 14.03, "a": 5.522}, "minus_measured": {"volume": -0.54, "a": -0.07}, "volume_above_measured_percent": -3.7, "vCPU_hours": 0.026, "longest_run": "Our DFT code, LDA single point (3 atoms, 6×6×6 k-mesh, spin-polarised): 4 s on 4 vCPUs (Intel Xeon)"}], "GGAs": [{"method": "AM05", "program": "VASP 6.6.1", "values": {"volume": 14.37, "a": 5.566}, "minus_measured": {"volume": -0.2, "a": -0.026}, "volume_above_measured_percent": -1.4}, {"method": "BLYP", "program": "our DFT code", "values": {"volume": 15.28, "a": 5.681}, "minus_measured": {"volume": 0.71, "a": 0.089}, "volume_above_measured_percent": 4.9, "vCPU_hours": 0.028, "longest_run": "Our DFT code, BLYP single point with band energies (3 atoms, 6×6×6 k-mesh, bands at 11 k-points): 6 s on 4 vCPUs (Intel Xeon)"}, {"method": "PBE", "program": "VASP 6.6.1", "values": {"volume": 14.79, "a": 5.62}, "minus_measured": {"volume": 0.22, "a": 0.028}, "volume_above_measured_percent": 1.5}, {"method": "PBE", "program": "our DFT code", "values": {"volume": 14.76, "a": 5.616}, "minus_measured": {"volume": 0.19, "a": 0.024}, "volume_above_measured_percent": 1.3, "vCPU_hours": 0.027, "longest_run": "Our DFT code, PBE single point (3 atoms, 6×6×6 k-mesh, spin-polarised): 6 s on 4 vCPUs (Intel Xeon)"}, {"method": "PBEsol", "program": "our DFT code", "values": {"volume": 14.3, "a": 5.557}, "minus_measured": {"volume": -0.27, "a": -0.035}, "volume_above_measured_percent": -1.9, "vCPU_hours": 0.028, "longest_run": "Our DFT code, PBEsol relaxation (3 atoms, 6×6×6 k-mesh, 5 steps): 5 s on 4 vCPUs (Intel Xeon)"}, {"method": "PBEsol", "program": "VASP 6.6.1", "values": {"volume": 14.34, "a": 5.563}, "minus_measured": {"volume": -0.23, "a": -0.029}, "volume_above_measured_percent": -1.6}, {"method": "revPBE", "program": "our DFT code", "values": {"volume": 14.96, "a": 5.641}, "minus_measured": {"volume": 0.39, "a": 0.049}, "volume_above_measured_percent": 2.6, "vCPU_hours": 0.028, "longest_run": "Our DFT code, revPBE relaxation (3 atoms, 6×6×6 k-mesh, 5 steps): 5 s on 4 vCPUs (Intel Xeon)"}, {"method": "RPBE", "program": "our DFT code", "values": {"volume": 15.03, "a": 5.65}, "minus_measured": {"volume": 0.46, "a": 0.058}, "volume_above_measured_percent": 3.2, "vCPU_hours": 0.027, "longest_run": "Our DFT code, RPBE single point (3 atoms, 6×6×6 k-mesh, spin-polarised): 5 s on 4 vCPUs (Intel Xeon)"}, {"method": "PBEsol, at 300 K with vibrations, on the crystal relaxed again in that", "program": "Our DFT code; the learned potential PET-MAD; the learned potential PET-OMat", "relaxed_again_from": "r²SCAN", "calculation": "quasi-harmonic phonons", "notes": ["Learned potentials only chose its wavevectors and screened its stability."], "values": {"volume": 14.45}, "details": {"volume": "and 14.30 without them"}, "minus_measured": {"volume": -0.12}, "vCPU_hours": 0.41, "longest_run": "Our DFT code, PBEsol single point (12 atoms, 4×4×4 k-mesh): 25 s on 4 vCPUs (Intel Xeon)"}], "GGAs with dispersion forces": [{"method": "BEEF-vdW", "program": "VASP 6.6.1", "values": {"volume": 14.95, "a": 5.64}, "minus_measured": {"volume": 0.38, "a": 0.048}, "volume_above_measured_percent": 2.6}, {"method": "optB86b-vdW", "program": "VASP 6.6.1", "values": {"volume": 14.59, "a": 5.594}, "minus_measured": {"volume": 0.02, "a": 0.002}, "volume_above_measured_percent": 0.1}, {"method": "optB88-vdW", "program": "VASP 6.6.1", "values": {"volume": 14.77, "a": 5.617}, "minus_measured": {"volume": 0.2, "a": 0.025}, "volume_above_measured_percent": 1.4}, {"method": "rev-vdW-DF2", "program": "VASP 6.6.1", "values": {"volume": 14.63, "a": 5.599}, "minus_measured": {"volume": 0.06, "a": 0.007}, "volume_above_measured_percent": 0.4}, {"method": "rVV10", "program": "VASP 6.6.1", "values": {"volume": 15.1, "a": 5.659}, "minus_measured": {"volume": 0.53, "a": 0.067}, "volume_above_measured_percent": 3.7}, {"method": "vdW-DF-cx", "program": "VASP 6.6.1", "values": {"volume": 14.45, "a": 5.577}, "minus_measured": {"volume": -0.12, "a": -0.015}, "volume_above_measured_percent": -0.8}, {"method": "vdW-DF2", "program": "VASP 6.6.1", "values": {"volume": 15.68, "a": 5.73}, "minus_measured": {"volume": 1.11, "a": 0.138}, "volume_above_measured_percent": 7.6}, {"method": "vdW-DF3-opt2", "program": "VASP 6.6.1", "values": {"volume": 14.59, "a": 5.594}, "minus_measured": {"volume": 0.02, "a": 0.002}, "volume_above_measured_percent": 0.1}], "meta-GGAs": [{"method": "LAK", "program": "VASP 6.6.1", "values": {"volume": 15.07, "a": 5.655}, "minus_measured": {"volume": 0.5, "a": 0.063}, "volume_above_measured_percent": 3.4}, {"method": "MS2", "program": "VASP 6.6.1", "values": {"volume": 14.4, "a": 5.57}, "minus_measured": {"volume": -0.17, "a": -0.022}, "volume_above_measured_percent": -1.2}, {"method": "revTPSS", "program": "VASP 6.6.1", "values": {"volume": 14.6, "a": 5.595}, "minus_measured": {"volume": 0.03, "a": 0.003}, "volume_above_measured_percent": 0.2}, {"method": "r²SCAN", "program": "our DFT code", "values": {"volume": 14.65, "a": 5.602}, "minus_measured": {"volume": 0.08, "a": 0.01}, "volume_above_measured_percent": 0.5, "vCPU_hours": 0.03, "longest_run": "Our DFT code, r²SCAN single point with band energies (3 atoms, 6×6×6 k-mesh, bands at 33 k-points): 5 s on 4 vCPUs (AMD EPYC)"}, {"method": "r²SCAN", "program": "VASP 6.6.1", "values": {"volume": 14.66, "a": 5.603}, "minus_measured": {"volume": 0.09, "a": 0.011}, "volume_above_measured_percent": 0.6}, {"method": "r²SCAN+D4", "program": "our DFT code", "values": {"volume": 14.56, "a": 5.591}, "minus_measured": {"volume": -0.01, "a": -0.001}, "volume_above_measured_percent": -0.1, "vCPU_hours": 0.028, "longest_run": "Our DFT code, r²SCAN+D4 single point (3 atoms, 1,024 k-points): 6 s on 4 vCPUs (Intel Xeon)"}, {"method": "r²SCAN+rVV10", "program": "our DFT code", "values": {"volume": 14.54, "a": 5.587}, "minus_measured": {"volume": -0.03, "a": -0.005}, "volume_above_measured_percent": -0.2, "vCPU_hours": 0.031, "longest_run": "Our DFT code, r²SCAN+rVV10 single point with band energies (3 atoms, 6×6×6 k-mesh, bands at 70 k-points): 5 s on 4 vCPUs (Intel Xeon)"}, {"method": "SCAN", "program": "VASP 6.6.1", "values": {"volume": 14.6, "a": 5.596}, "minus_measured": {"volume": 0.03, "a": 0.004}, "volume_above_measured_percent": 0.2}, {"method": "r²SCAN, at 300 K with vibrations", "program": "Our DFT code; the learned potential PET-MAD; the learned potential PET-OMat", "structure_from": "r²SCAN", "calculation": "quasi-harmonic phonons", "notes": ["Learned potentials only chose its wavevectors and screened its stability."], "values": {"volume": 14.8}, "details": {"volume": "and 14.65 without them"}, "minus_measured": {"volume": 0.23}, "vCPU_hours": 0.43, "longest_run": "Our DFT code, r²SCAN single point (12 atoms, 60 k-points): 26 s on 4 vCPUs (Intel Xeon)"}], "hybrid functionals": [{"method": "B3LYP", "program": "our DFT code", "values": {"volume": 14.96, "a": 5.642}, "minus_measured": {"volume": 0.39, "a": 0.05}, "volume_above_measured_percent": 2.7, "vCPU_hours": 0.094, "longest_run": "Our DFT code, B3LYP relaxation (3 atoms, 4×4×4 k-mesh, 4 steps): 7 s on 16 vCPUs (AMD EPYC)"}, {"method": "HSE06", "program": "our DFT code", "values": {"volume": 14.48, "a": 5.58}, "minus_measured": {"volume": -0.09, "a": -0.012}, "volume_above_measured_percent": -0.6, "vCPU_hours": 0.087, "longest_run": "Our DFT code, HSE06 relaxation (3 atoms, 4×4×4 k-mesh, 4 steps): 7 s on 16 vCPUs (Intel Xeon)"}, {"method": "HSE06", "program": "VASP 6.6.1", "values": {"volume": 14.52, "a": 5.585}, "minus_measured": {"volume": -0.05, "a": -0.007}, "volume_above_measured_percent": -0.4}, {"method": "HSE06+D3", "program": "our DFT code", "values": {"volume": 14.19, "a": 5.543}, "minus_measured": {"volume": -0.38, "a": -0.049}, "volume_above_measured_percent": -2.6, "vCPU_hours": 0.08, "longest_run": "Our DFT code, HSE06+D3 relaxation (3 atoms, 4×4×4 k-mesh, 4 steps): 5 s on 16 vCPUs (Intel Xeon)"}, {"method": "HSEsol", "program": "our DFT code", "values": {"volume": 14.21, "a": 5.545}, "minus_measured": {"volume": -0.36, "a": -0.047}, "volume_above_measured_percent": -2.5, "vCPU_hours": 0.11, "longest_run": "Our DFT code, HSEsol relaxation (3 atoms, 4×4×4 k-mesh, 5 steps): 11 s on 16 vCPUs (Intel Xeon)"}, {"method": "PBE0", "program": "our DFT code", "values": {"volume": 14.5, "a": 5.583}, "minus_measured": {"volume": -0.07, "a": -0.009}, "volume_above_measured_percent": -0.5, "vCPU_hours": 0.094, "longest_run": "Our DFT code, PBE0 relaxation (3 atoms, 4×4×4 k-mesh, 4 steps): 8 s on 16 vCPUs (AMD EPYC)"}, {"method": "r²SCAN0", "program": "our DFT code", "values": {"volume": 14.49, "a": 5.582}, "minus_measured": {"volume": -0.08, "a": -0.01}, "volume_above_measured_percent": -0.5, "vCPU_hours": 0.074, "longest_run": "Our DFT code, r²SCAN0 relaxation (3 atoms, 4×4×4 k-mesh, 4 steps): 6 s on 16 vCPUs (Intel Xeon)"}, {"method": "r²SCANh", "program": "our DFT code", "values": {"volume": 14.58, "a": 5.593}, "minus_measured": {"volume": 0.01, "a": 0.001}, "volume_above_measured_percent": 0.1, "vCPU_hours": 0.084, "longest_run": "Our DFT code, r²SCAN single point with band energies (3 atoms, 6×6×6 k-mesh, bands at 33 k-points): 6 s on 4 vCPUs (Intel Xeon)"}], "quantum Monte Carlo and coupled clusters": [{"method": "AFQMC", "program": "Our DFT code; VASP 6.6.1", "structure_from": "r²SCAN", "calculation": "AFQMC on the volume", "qualified_as": {"volume": "in a supercell of 6 atoms, carried to the infinite crystal by the RPA"}, "uncertainty_of_the_calculation": {"volume": 0.21}, "notes": ["Our DFT code calculated the energy by auxiliary-field quantum Monte Carlo (AFQMC) at 13.26, 14.65 and 16.19 Å³ per atom, in a supercell of 6 atoms at one k-point, with a basis made from PBEsol's orbitals. VASP carried it to the infinite crystal by the random-phase approximation (RPA) on Hartree–Fock orbitals."], "values": {"volume": 14.72}, "minus_measured": {"volume": 0.15}}]}, "without_a_value": [{"methods": ["revPBE+D3 in our DFT code"]}, {"methods": ["r²SCAN+D3 in our DFT code"]}, {"methods": ["r²SCAN in ABINIT"], "why": "Our set-up doesn't run it."}, {"methods": ["PBE+D3 in our DFT code"]}, {"methods": ["r²SCAN-L in VASP"], "why": "Our set-up doesn't run it."}, {"methods": ["OFR2 in VASP"], "why": "Our set-up doesn't run it."}]}